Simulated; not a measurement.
{"formula": "Mg3Bi2", "space_group": "P-3m1", "property": "formation and cohesive energy", "units": {"formation energy": "eV per atom", "cohesive energy": "eV per atom"}, "notes": ["A measured enthalpy of formation is usually for about 298 K, and from the elements in their standard states. It includes zero-point motion and the heat that the compound and its elements take up from 0 K, which a calculated formation energy leaves out.", "The starting structure is a calculated one from the Materials Project, with 5 atoms in the primitive cell.", "A method without structure_from relaxed the crystal itself. Its time sums all of its runs on this crystal, with any search of magnetic orders. A method with structure_from starts from that ground state, whose runs its time leaves out, and so does one with relaxed_again_from, which then relaxes the crystal by its own method. Runs on elements and free atoms, which many crystals share, are mostly left out too. Machines differ, so like runs' times can differ severalfold. K-points are counted before symmetry."], "measured": [{"quantity": "enthalpy of formation", "value": -0.32, "conditions": "at 298 K, taken here to be of the form with space group P-3m1", "source": "quoted by Stevanović et al., Physical Review B, 2012"}, {"quantity": "cohesive energy", "value": 2.09, "conditions": "as an enthalpy, which we made from the first enthalpy of formation above and the elements' measured enthalpies of atomisation at 298 K", "source": "for the elements, Cox et al., CODATA Key Values for Thermodynamics, 1989; Li, A Compendium of Geochemistry, 2000, Table I-2, mostly from the NBS tables of 1982", "remark": "Vibrations, and the free atoms' spin–orbit coupling, usually put such a value below the cohesive energy that is calculated without them, most of all with light or with heavy elements."}], "calculated": {"the local density approximation": [{"method": "LDA", "program": "our DFT code", "notes": ["Its PAW files were made for PBE, and in tests two programs' LDA formation energies typically differed by 0.01 eV per atom, and by 0.02 in oxides."], "values": {"formation energy": -0.269}, "minus_measured": {"formation energy": 0.051}, "vCPU_hours": 0.11, "longest_run": "Our DFT code, LDA single point with band energies (5 atoms, 450 k-points, bands at 44 k-points): 16 s on 4 vCPUs (Intel Xeon)"}], "GGAs": [{"method": "AM05", "program": "VASP 6.6.1", "values": {"formation energy": -0.198}, "minus_measured": {"formation energy": 0.122}}, {"method": "BLYP", "program": "our DFT code", "values": {"formation energy": -0.31}, "minus_measured": {"formation energy": 0.01}, "vCPU_hours": 0.12, "longest_run": "Our DFT code, BLYP single point with band energies (5 atoms, 320 k-points, bands at 626 k-points): 17 s on 16 vCPUs (Intel Xeon)"}, {"method": "PBE", "program": "our DFT code", "values": {"formation energy": -0.224}, "minus_measured": {"formation energy": 0.096}, "vCPU_hours": 0.1, "longest_run": "Our DFT code, PBE single point with band energies (5 atoms, 450 k-points, bands at 669 k-points): 12 s on 16 vCPUs (Intel Xeon)"}, {"method": "PBEsol", "program": "our DFT code", "values": {"formation energy": -0.242}, "minus_measured": {"formation energy": 0.078}, "vCPU_hours": 0.16, "longest_run": "Our DFT code, PBEsol single point with band energies (5 atoms, 450 k-points, bands at 668 k-points): 27 s on 16 vCPUs (Intel Xeon)"}, {"method": "revPBE", "program": "our DFT code", "values": {"formation energy": -0.22}, "minus_measured": {"formation energy": 0.1}, "vCPU_hours": 0.087, "longest_run": "Our DFT code, revPBE single point with band energies (5 atoms, 384 k-points, bands at 642 k-points): 10 s on 16 vCPUs (Intel Xeon)"}, {"method": "RPBE", "program": "our DFT code", "values": {"formation energy": -0.214}, "minus_measured": {"formation energy": 0.106}, "vCPU_hours": 0.082, "longest_run": "Our DFT code, RPBE single point (5 atoms, 288 k-points, spin-polarised, light settings): 12 s on 4 vCPUs (Intel Xeon)"}], "GGAs with dispersion forces": [{"method": "BEEF-vdW", "program": "VASP 6.6.1", "values": {"formation energy": -0.173}, "minus_measured": {"formation energy": 0.147}}, {"method": "optB86b-vdW", "program": "VASP 6.6.1", "values": {"formation energy": -0.248}, "minus_measured": {"formation energy": 0.072}}, {"method": "optB88-vdW", "program": "VASP 6.6.1", "values": {"formation energy": -0.285}, "minus_measured": {"formation energy": 0.035}}, {"method": "PBE+D3", "program": "our DFT code", "values": {"formation energy": -0.218}, "minus_measured": {"formation energy": 0.102}, "vCPU_hours": 0.12, "longest_run": "Our DFT code, PBE+D3 single point with band energies (5 atoms, 450 k-points, bands at 668 k-points): 17 s on 16 vCPUs (Intel Xeon)"}, {"method": "rev-vdW-DF2", "program": "VASP 6.6.1", "values": {"formation energy": -0.251}, "minus_measured": {"formation energy": 0.069}}, {"method": "revPBE+D3", "program": "our DFT code", "values": {"formation energy": -0.208}, "minus_measured": {"formation energy": 0.112}, "vCPU_hours": 0.063, "longest_run": "Our DFT code, revPBE+D3 relaxation (5 atoms, 320 k-points, 6 steps): 6 s on 4 vCPUs (AMD EPYC)"}, {"method": "rVV10", "program": "VASP 6.6.1", "values": {"formation energy": -0.194}, "minus_measured": {"formation energy": 0.126}}, {"method": "vdW-DF-cx", "program": "VASP 6.6.1", "values": {"formation energy": -0.252}, "minus_measured": {"formation energy": 0.068}}, {"method": "vdW-DF2", "program": "VASP 6.6.1", "values": {"formation energy": -0.25}, "minus_measured": {"formation energy": 0.07}}, {"method": "vdW-DF3-opt2", "program": "VASP 6.6.1", "values": {"formation energy": -0.25}, "minus_measured": {"formation energy": 0.07}}], "meta-GGAs": [{"method": "LAK", "program": "VASP 6.6.1", "values": {"formation energy": -0.129}, "minus_measured": {"formation energy": 0.191}}, {"method": "MS2", "program": "VASP 6.6.1", "values": {"formation energy": -0.222}, "minus_measured": {"formation energy": 0.098}}, {"method": "OFR2", "program": "VASP 6.6.1", "notes": ["In our tests this functional took one or more elements, which it isn't run on, to energies that seem too low by over 0.1 eV per atom. A compound could do the same."], "values": {"formation energy": -0.259}, "minus_measured": {"formation energy": 0.061}}, {"method": "revTPSS", "program": "VASP 6.6.1", "notes": ["In our tests this functional took one or more elements, which it isn't run on, to energies that seem too low by over 0.1 eV per atom. A compound could do the same."], "values": {"formation energy": -0.241}, "minus_measured": {"formation energy": 0.079}}, {"method": "r²SCAN", "program": "our DFT code", "values": {"formation energy": -0.317, "cohesive energy": 2.26}, "minus_measured": {"formation energy": 0.003, "cohesive energy": 0.17}, "vCPU_hours": 0.05, "longest_run": "Our DFT code, r²SCAN single point with band energies (5 atoms, 240 k-points, bands at 118 k-points): 7 s on 4 vCPUs (AMD EPYC)"}, {"method": "r²SCAN", "program": "VASP 6.6.1", "values": {"formation energy": -0.316, "cohesive energy": 2.25}, "minus_measured": {"formation energy": 0.004, "cohesive energy": 0.16}}, {"method": "r²SCAN+D3", "program": "our DFT code", "values": {"formation energy": -0.317}, "minus_measured": {"formation energy": 0.003}, "vCPU_hours": 0.046, "longest_run": "Our DFT code, r²SCAN+D3 relaxation (5 atoms, 196 k-points, 6 steps): 6 s on 4 vCPUs (AMD EPYC)"}, {"method": "r²SCAN+D4", "program": "our DFT code", "values": {"formation energy": -0.332}, "minus_measured": {"formation energy": -0.012}, "vCPU_hours": 0.047, "longest_run": "Our DFT code, r²SCAN+D4 single point with band energies (5 atoms, 240 k-points, bands at 118 k-points): 7 s on 4 vCPUs (AMD EPYC)"}, {"method": "r²SCAN+rVV10", "program": "our DFT code", "values": {"formation energy": -0.311, "cohesive energy": 2.42}, "minus_measured": {"formation energy": 0.009, "cohesive energy": 0.33}, "vCPU_hours": 0.069, "longest_run": "Our DFT code, r²SCAN+rVV10 single point (5 atoms, 108 k-points, spin-polarised, light settings): 12 s on 4 vCPUs (Intel Xeon)"}, {"method": "SCAN", "program": "VASP 6.6.1", "values": {"formation energy": -0.28}, "minus_measured": {"formation energy": 0.04}}, {"method": "r²SCAN+rVV10, corrected for spin–orbit coupling", "program": "our DFT code", "structure_from": "r²SCAN+rVV10", "spin_orbit_shift_from": {"formation energy": "r²SCAN+rVV10+SOC in our DFT code"}, "values": {"formation energy": -0.284}, "minus_measured": {"formation energy": 0.036}, "vCPU_hours": 0.0067, "longest_run": "Our DFT code, r²SCAN+rVV10+SOC single point with band energies (5 atoms, 108 k-points, bands at 9 k-points): 6 s on 4 vCPUs (AMD EPYC)"}, {"method": "r²SCAN, corrected for spin–orbit coupling", "program": "our DFT code", "structure_from": "r²SCAN", "spin_orbit_shift_from": {"formation energy": "r²SCAN+SOC in our DFT code"}, "values": {"formation energy": -0.287}, "minus_measured": {"formation energy": 0.033}, "vCPU_hours": 0.0067, "longest_run": "Our DFT code, r²SCAN+SOC single point with band energies (5 atoms, 108 k-points, bands at 9 k-points): 6 s on 4 vCPUs (AMD EPYC)"}], "hybrid functionals": [{"method": "B3LYP", "program": "our DFT code", "values": {"formation energy": -0.395}, "minus_measured": {"formation energy": -0.075}, "vCPU_hours": 0.41, "longest_run": "Our DFT code, B3LYP relaxation (5 atoms, 75 k-points, 5 steps): 33 s on 16 vCPUs (Intel Xeon)"}, {"method": "HSE06", "program": "our DFT code", "values": {"formation energy": -0.321}, "minus_measured": {"formation energy": -0.001}, "vCPU_hours": 0.47, "longest_run": "Our DFT code, HSE06 single point with band energies (5 atoms, 144 k-points, bands at 4 k-points): 28 s on 16 vCPUs (AMD EPYC)"}, {"method": "HSE06+D3", "program": "our DFT code", "values": {"formation energy": -0.321}, "minus_measured": {"formation energy": -0.001}, "vCPU_hours": 0.33, "longest_run": "Our DFT code, HSE06+D3 relaxation (5 atoms, 75 k-points, 5 steps): 26 s on 16 vCPUs (Intel Xeon)"}, {"method": "HSEsol", "program": "our DFT code", "values": {"formation energy": -0.335}, "minus_measured": {"formation energy": -0.015}, "vCPU_hours": 1.3, "longest_run": "Our DFT code, HSEsol single point with band energies (5 atoms, 144 k-points, bands at 4 k-points): 67 s on 16 vCPUs (AMD EPYC)"}, {"method": "PBE0", "program": "our DFT code", "values": {"formation energy": -0.335}, "minus_measured": {"formation energy": -0.015}, "vCPU_hours": 0.43, "longest_run": "Our DFT code, PBE0 relaxation (5 atoms, 75 k-points, 4 steps): 30 s on 16 vCPUs (Intel Xeon)"}, {"method": "r²SCAN0", "program": "our DFT code", "values": {"formation energy": -0.407}, "minus_measured": {"formation energy": -0.087}, "vCPU_hours": 0.4, "longest_run": "Our DFT code, r²SCAN0 relaxation (5 atoms, 75 k-points, 5 steps): 41 s on 16 vCPUs (Intel Xeon)"}, {"method": "r²SCANh", "program": "our DFT code", "values": {"formation energy": -0.354}, "minus_measured": {"formation energy": -0.034}, "vCPU_hours": 0.3, "longest_run": "Our DFT code, r²SCANh single point with band energies (5 atoms, 144 k-points, bands at 4 k-points): 21 s on 16 vCPUs (Intel Xeon)"}, {"method": "HSE06, corrected for spin–orbit coupling", "program": "our DFT code", "structure_from": "HSE06", "spin_orbit_shift_from": {"formation energy": "r²SCAN+SOC in our DFT code"}, "values": {"formation energy": -0.29}, "minus_measured": {"formation energy": 0.03}, "vCPU_hours": 0.56, "longest_run": "Our DFT code, HSE06+SOC single point with band energies (5 atoms, 144 k-points, bands at 1 k-point): 2.1 min on 16 vCPUs (Intel Xeon)"}]}}